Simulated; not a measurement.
{"formula": "Sr", "space_group": "Fm-3m", "property": "heat capacity and entropy", "units": {"heat capacity": "J/(K·mol of atoms)", "standard entropy": "J/(K·mol of atoms)"}, "notes": ["A measured heat capacity is at constant pressure, and so tends to lie above one at constant volume. It also includes any share of the spins and of the conduction electrons.", "A measured entropy includes any share of the spins and of the conduction electrons, and what expansion adds, which a value at a fixed volume leaves out.", "The starting structure is a measured one from the Crystallography Open Database, with 1 atom in the primitive cell.", "Each ground state has the lowest of a few collinear magnetic orders, which needn't be the real crystal's.", "A method without structure_from relaxed the crystal itself. Its time sums all of its runs on this crystal, with any search of magnetic orders. A method with structure_from starts from that ground state, whose runs its time leaves out, and so does one with relaxed_again_from, which then relaxes the crystal by its own method. Runs on elements and free atoms, which many crystals share, are mostly left out too. Machines differ, so like runs' times can differ severalfold. K-points are counted before symmetry."], "measured": [{"quantity": "heat capacity", "value": 26.8, "conditions": "at 298 K", "source": "quoted by the CRC Handbook of Chemistry and Physics, 2000"}, {"quantity": "standard entropy", "value": 55, "conditions": "at 298 K", "source": "quoted by the CRC Handbook of Chemistry and Physics, 2000"}], "calculated": {"learned potentials": [{"method": "PET-OMat, quasi-harmonic to first order, at constant pressure, on a structure that the potential relaxed and DFT didn't, at 300 K", "program": "the learned potential PET-OMat", "relaxed_again_from": "r²SCAN", "calculation": "quasi-harmonic phonons in a learned potential", "values": {"heat capacity": 25.3}, "minus_measured": {"heat capacity": -1.5}, "vCPU_hours": 0.024, "longest_run": "The learned potential PET-OMat, relaxation, and quasi-harmonic phonons in supercells (1-atom unit cell): 13 s on 4 vCPUs (Intel Xeon)"}]}, "without_a_value": [{"methods": ["quasi-harmonic phonons (functional: r2SCAN), on r²SCAN"], "why": "It ran, and gave no value of this that we count. Its report says: The expansion isn't settled, since small strains and shifts of the atoms are enough to put the electrons in another state."}, {"methods": ["quasi-harmonic phonons (functional: PBEsol), on r²SCAN"], "why": "It ran, and gave no value of this that we count. Its report says: The expansion isn't settled, since that state's volume is 9% smaller than the ground state's, so its expansion would be another crystal's."}, {"methods": ["quasi-harmonic phonons in a learned potential (potential: PET-MAD), on r²SCAN"], "why": "Our set-up doesn't run it: PET-MAD learned from calculations without spin."}, {"methods": ["quasi-harmonic phonons in a learned potential (potential: PET-OMAD), on r²SCAN"], "why": "Our set-up doesn't run it: PET-OMAD learned from calculations without spin."}]}